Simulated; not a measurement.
{"formula": "NbRh3", "space_group": "Pm-3m", "property": "cell", "units": {"volume": "Å³ per atom", "a": "Å"}, "notes": ["The measured volume is a single paper's, mostly at room temperature, and other papers' can differ from it by 1 or 2%.", "A calculated cell leaves out zero-point and thermal expansion, unless its method names them.", "The starting structure is a measured one from the Crystallography Open Database, with 4 atoms in the primitive cell.", "A method without structure_from relaxed the crystal itself. Its time sums all of its runs on this crystal, with any search of magnetic orders. A method with structure_from starts from that ground state, whose runs its time leaves out, and so does one with relaxed_again_from, which then relaxes the crystal by its own method. Runs on elements and free atoms, which many crystals share, are mostly left out too. Machines differ, so like runs' times can differ severalfold. K-points are counted before symmetry."], "measured": [{"quantity": "volume", "value": 14.35, "conditions": "at an unlisted temperature", "source": "Transactions of the Metallurgical Society of AIME 230, 1250, 1964; COD 1539040"}, {"quantity": "a", "value": 3.857, "conditions": "at an unlisted temperature", "source": "Transactions of the Metallurgical Society of AIME 230, 1250, 1964; COD 1539040"}], "calculated": {"learned potentials": [{"method": "MACE-MPA-0 (a learned potential that was trained on PBE), at its own relaxed structure and not DFT's", "program": "UPET 0.3.1; MACE 0.3.16; ASE 3.30", "calculation": "a look by learned potentials", "values": {"volume": 14.95}, "minus_measured": {"volume": 0.6}, "vCPU_hours": 0.22, "longest_run": "The learned potentials MACE-MPA-0, PET-MAD, PET-OMat and PET-OMATPES, relaxation in each (24 atoms): 26 s on 4 vCPUs (AMD EPYC)", "time_is_shared_with": ["PET-MAD", "PET-OMATPES", "PET-OMat"]}, {"method": "PET-MAD (a learned potential that was trained on r²SCAN), at its own relaxed structure and not DFT's", "program": "UPET 0.3.1; MACE 0.3.16; ASE 3.30", "calculation": "a look by learned potentials", "values": {"volume": 14.46}, "minus_measured": {"volume": 0.11}, "vCPU_hours": 0.22, "longest_run": "The learned potentials MACE-MPA-0, PET-MAD, PET-OMat and PET-OMATPES, relaxation in each (24 atoms): 26 s on 4 vCPUs (AMD EPYC)", "time_is_shared_with": ["PET-OMATPES", "PET-OMat", "MACE-MPA-0"]}, {"method": "PET-OMat (a learned potential that was trained on PBE), at its own relaxed structure and not DFT's", "program": "UPET 0.3.1; MACE 0.3.16; ASE 3.30", "calculation": "a look by learned potentials", "values": {"volume": 14.81}, "minus_measured": {"volume": 0.46}, "vCPU_hours": 0.22, "longest_run": "The learned potentials MACE-MPA-0, PET-MAD, PET-OMat and PET-OMATPES, relaxation in each (24 atoms): 26 s on 4 vCPUs (AMD EPYC)", "time_is_shared_with": ["PET-MAD", "PET-OMATPES", "MACE-MPA-0"]}, {"method": "PET-OMATPES (a learned potential that was trained on r²SCAN), at its own relaxed structure and not DFT's", "program": "UPET 0.3.1; MACE 0.3.16; ASE 3.30", "calculation": "a look by learned potentials", "values": {"volume": 14.61}, "minus_measured": {"volume": 0.26}, "vCPU_hours": 0.22, "longest_run": "The learned potentials MACE-MPA-0, PET-MAD, PET-OMat and PET-OMATPES, relaxation in each (24 atoms): 26 s on 4 vCPUs (AMD EPYC)", "time_is_shared_with": ["PET-MAD", "PET-OMat", "MACE-MPA-0"]}], "the local density approximation": [{"method": "LDA", "program": "our DFT code", "values": {"volume": 13.93, "a": 3.82}, "minus_measured": {"volume": -0.42, "a": -0.037}, "volume_above_measured_percent": -2.9, "vCPU_hours": 0.048, "longest_run": "Our DFT code, LDA relaxation (4 atoms, 3,456 k-points, 4 steps): 17 s on 4 vCPUs (AMD EPYC)"}], "GGAs": [{"method": "AM05", "program": "VASP 6.6.1", "values": {"volume": 14.14, "a": 3.839}, "minus_measured": {"volume": -0.21, "a": -0.018}, "volume_above_measured_percent": -1.4}, {"method": "BLYP", "program": "our DFT code", "values": {"volume": 15.44, "a": 3.953}, "minus_measured": {"volume": 1.09, "a": 0.096}, "volume_above_measured_percent": 7.7, "vCPU_hours": 0.06, "longest_run": "Our DFT code, BLYP relaxation (4 atoms, 3,456 k-points, 4 steps): 27 s on 4 vCPUs (Intel Xeon)"}, {"method": "PBE", "program": "VASP 6.6.1", "values": {"volume": 14.74, "a": 3.892}, "minus_measured": {"volume": 0.39, "a": 0.035}, "volume_above_measured_percent": 2.7}, {"method": "PBE", "program": "our DFT code", "values": {"volume": 14.73, "a": 3.891}, "minus_measured": {"volume": 0.38, "a": 0.034}, "volume_above_measured_percent": 2.7, "vCPU_hours": 0.077, "longest_run": "Our DFT code, PBE relaxation (4 atoms, 3,456 k-points, 4 steps): 24 s on 4 vCPUs (Intel Xeon)"}, {"method": "PBEsol", "program": "our DFT code", "values": {"volume": 14.21, "a": 3.845}, "minus_measured": {"volume": -0.14, "a": -0.012}, "volume_above_measured_percent": -0.9, "vCPU_hours": 0.049, "longest_run": "Our DFT code, PBEsol single point with band energies (4 atoms, 686 k-points, bands at 140 k-points): 11 s on 4 vCPUs (Intel Xeon)"}, {"method": "PBEsol", "program": "VASP 6.6.1", "values": {"volume": 14.22, "a": 3.846}, "minus_measured": {"volume": -0.13, "a": -0.011}, "volume_above_measured_percent": -0.9}, {"method": "revPBE", "program": "our DFT code", "values": {"volume": 14.91, "a": 3.907}, "minus_measured": {"volume": 0.56, "a": 0.05}, "volume_above_measured_percent": 3.9, "vCPU_hours": 0.062, "longest_run": "Our DFT code, revPBE relaxation (4 atoms, 3,456 k-points, 4 steps): 24 s on 4 vCPUs (Intel Xeon)"}, {"method": "RPBE", "program": "our DFT code", "values": {"volume": 14.98, "a": 3.913}, "minus_measured": {"volume": 0.63, "a": 0.056}, "volume_above_measured_percent": 4.4, "vCPU_hours": 0.052, "longest_run": "Our DFT code, RPBE relaxation (4 atoms, 3,456 k-points, 4 steps): 18 s on 4 vCPUs (AMD EPYC)"}], "GGAs with dispersion forces": [{"method": "BEEF-vdW", "program": "VASP 6.6.1", "values": {"volume": 14.93, "a": 3.908}, "minus_measured": {"volume": 0.58, "a": 0.051}, "volume_above_measured_percent": 4.0}, {"method": "optB86b-vdW", "program": "VASP 6.6.1", "values": {"volume": 14.48, "a": 3.869}, "minus_measured": {"volume": 0.13, "a": 0.012}, "volume_above_measured_percent": 0.9}, {"method": "optB88-vdW", "program": "VASP 6.6.1", "values": {"volume": 14.75, "a": 3.893}, "minus_measured": {"volume": 0.4, "a": 0.036}, "volume_above_measured_percent": 2.8}, {"method": "PBE+D3", "program": "our DFT code", "values": {"volume": 14.3, "a": 3.853}, "minus_measured": {"volume": -0.05, "a": -0.004}, "volume_above_measured_percent": -0.3, "vCPU_hours": 0.052, "longest_run": "Our DFT code, PBE+D3 relaxation (4 atoms, 3,456 k-points, 4 steps): 19 s on 4 vCPUs (AMD EPYC)"}, {"method": "rev-vdW-DF2", "program": "VASP 6.6.1", "values": {"volume": 14.51, "a": 3.872}, "minus_measured": {"volume": 0.16, "a": 0.015}, "volume_above_measured_percent": 1.1}, {"method": "revPBE+D3", "program": "our DFT code", "values": {"volume": 14.08, "a": 3.833}, "minus_measured": {"volume": -0.27, "a": -0.024}, "volume_above_measured_percent": -1.9, "vCPU_hours": 0.044, "longest_run": "Our DFT code, revPBE+D3 relaxation (4 atoms, 3,456 k-points, 2 steps): 11 s on 4 vCPUs (AMD EPYC)"}, {"method": "rVV10", "program": "VASP 6.6.1", "values": {"volume": 15.13, "a": 3.926}, "minus_measured": {"volume": 0.78, "a": 0.069}, "volume_above_measured_percent": 5.5}, {"method": "vdW-DF-cx", "program": "VASP 6.6.1", "values": {"volume": 14.29, "a": 3.853}, "minus_measured": {"volume": -0.06, "a": -0.004}, "volume_above_measured_percent": -0.4}, {"method": "vdW-DF2", "program": "VASP 6.6.1", "values": {"volume": 15.92, "a": 3.993}, "minus_measured": {"volume": 1.57, "a": 0.136}, "volume_above_measured_percent": 11.0}, {"method": "vdW-DF3-opt2", "program": "VASP 6.6.1", "values": {"volume": 14.47, "a": 3.868}, "minus_measured": {"volume": 0.12, "a": 0.011}, "volume_above_measured_percent": 0.8}], "meta-GGAs": [{"method": "LAK", "program": "VASP 6.6.1", "values": {"volume": 15.11, "a": 3.924}, "minus_measured": {"volume": 0.76, "a": 0.067}, "volume_above_measured_percent": 5.3}, {"method": "MS2", "program": "VASP 6.6.1", "values": {"volume": 14.3, "a": 3.853}, "minus_measured": {"volume": -0.05, "a": -0.004}, "volume_above_measured_percent": -0.3}, {"method": "OFR2", "program": "VASP 6.6.1", "values": {"volume": 14.31, "a": 3.854}, "minus_measured": {"volume": -0.04, "a": -0.003}, "volume_above_measured_percent": -0.3}, {"method": "revTPSS", "program": "VASP 6.6.1", "values": {"volume": 14.28, "a": 3.851}, "minus_measured": {"volume": -0.07, "a": -0.006}, "volume_above_measured_percent": -0.5}, {"method": "r²SCAN", "program": "our DFT code", "values": {"volume": 14.45, "a": 3.866}, "minus_measured": {"volume": 0.1, "a": 0.009}, "volume_above_measured_percent": 0.7, "vCPU_hours": 0.057, "longest_run": "Our DFT code, r²SCAN single point with band energies (4 atoms, 686 k-points, bands at 140 k-points): 13 s on 4 vCPUs (Intel Xeon)"}, {"method": "r²SCAN", "program": "VASP 6.6.1", "values": {"volume": 14.46, "a": 3.867}, "minus_measured": {"volume": 0.11, "a": 0.01}, "volume_above_measured_percent": 0.8}, {"method": "r²SCAN", "program": "ABINIT 10.8.3", "values": {"volume": 14.47, "a": 3.868}, "minus_measured": {"volume": 0.12, "a": 0.011}, "volume_above_measured_percent": 0.9}, {"method": "r²SCAN+D3", "program": "our DFT code", "values": {"volume": 14.26, "a": 3.849}, "minus_measured": {"volume": -0.09, "a": -0.008}, "volume_above_measured_percent": -0.6, "vCPU_hours": 0.093, "longest_run": "Our DFT code, r²SCAN+D3 relaxation (4 atoms, 3,456 k-points, 4 steps): 40 s on 4 vCPUs (Intel Xeon)"}, {"method": "r²SCAN+D4", "program": "our DFT code", "values": {"volume": 14.34, "a": 3.856}, "minus_measured": {"volume": -0.01, "a": -0.001}, "volume_above_measured_percent": -0.1, "vCPU_hours": 0.074, "longest_run": "Our DFT code, r²SCAN+D4 relaxation (4 atoms, 3,456 k-points, 4 steps): 24 s on 4 vCPUs (AMD EPYC)"}, {"method": "r²SCAN+rVV10", "program": "our DFT code", "values": {"volume": 14.32, "a": 3.855}, "minus_measured": {"volume": -0.03, "a": -0.002}, "volume_above_measured_percent": -0.2, "vCPU_hours": 0.063, "longest_run": "Our DFT code, r²SCAN+rVV10 single point with band energies (4 atoms, 686 k-points, bands at 140 k-points): 13 s on 4 vCPUs (Intel Xeon)"}, {"method": "r²SCAN-L", "program": "VASP 6.6.1", "values": {"volume": 14.71, "a": 3.889}, "minus_measured": {"volume": 0.36, "a": 0.032}, "volume_above_measured_percent": 2.5}, {"method": "SCAN", "program": "VASP 6.6.1", "values": {"volume": 14.3, "a": 3.853}, "minus_measured": {"volume": -0.05, "a": -0.004}, "volume_above_measured_percent": -0.3}], "hybrid functionals": [{"method": "B3LYP", "program": "our DFT code", "values": {"volume": 14.86, "a": 3.903}, "minus_measured": {"volume": 0.51, "a": 0.046}, "volume_above_measured_percent": 3.6, "vCPU_hours": 1.1, "longest_run": "Our DFT code, B3LYP relaxation (4 atoms, 500 k-points, 5 steps): 95 s on 16 vCPUs (AMD EPYC)"}, {"method": "HSE06", "program": "our DFT code", "values": {"volume": 14.22, "a": 3.845}, "minus_measured": {"volume": -0.13, "a": -0.012}, "volume_above_measured_percent": -0.9, "vCPU_hours": 0.63, "longest_run": "Our DFT code, HSE06 relaxation (4 atoms, 500 k-points, 5 steps): 54 s on 16 vCPUs (AMD EPYC)"}, {"method": "HSE06", "program": "VASP 6.6.1", "values": {"volume": 14.2, "a": 3.844}, "minus_measured": {"volume": -0.15, "a": -0.013}, "volume_above_measured_percent": -1.0}, {"method": "HSE06+D3", "program": "our DFT code", "values": {"volume": 13.7, "a": 3.799}, "minus_measured": {"volume": -0.65, "a": -0.058}, "volume_above_measured_percent": -4.5, "vCPU_hours": 0.9, "longest_run": "Our DFT code, HSE06+D3 relaxation (4 atoms, 500 k-points, 6 steps): 91 s on 16 vCPUs (AMD EPYC)"}, {"method": "HSEsol", "program": "our DFT code", "values": {"volume": 13.92, "a": 3.818}, "minus_measured": {"volume": -0.43, "a": -0.039}, "volume_above_measured_percent": -3.0, "vCPU_hours": 0.84, "longest_run": "Our DFT code, HSEsol relaxation (4 atoms, 500 k-points, 5 steps): 63 s on 16 vCPUs (AMD EPYC)"}, {"method": "PBE0", "program": "our DFT code", "values": {"volume": 14.23, "a": 3.847}, "minus_measured": {"volume": -0.12, "a": -0.01}, "volume_above_measured_percent": -0.8, "vCPU_hours": 0.9, "longest_run": "Our DFT code, PBE0 relaxation (4 atoms, 500 k-points, 5 steps): 90 s on 16 vCPUs (AMD EPYC)"}, {"method": "r²SCAN0", "program": "our DFT code", "values": {"volume": 14.09, "a": 3.834}, "minus_measured": {"volume": -0.26, "a": -0.023}, "volume_above_measured_percent": -1.8, "vCPU_hours": 4.6, "longest_run": "Our DFT code, r²SCAN0 relaxation (4 atoms, 500 k-points, spin-polarised, 5 steps): 8.9 min on 16 vCPUs (Intel Xeon)"}, {"method": "r²SCANh", "program": "our DFT code", "values": {"volume": 14.3, "a": 3.853}, "minus_measured": {"volume": -0.05, "a": -0.004}, "volume_above_measured_percent": -0.3, "vCPU_hours": 0.88, "longest_run": "Our DFT code, r²SCANh single point (4 atoms, 500 k-points, spin-polarised): 59 s on 16 vCPUs (Intel Xeon)"}]}}